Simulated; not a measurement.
{"formula": "FeCr2S4", "space_group": "Fd-3m", "property": "formation and cohesive energy", "units": {"formation energy": "eV per atom", "cohesive energy": "eV per atom"}, "notes": ["A measured enthalpy of formation is usually for about 298 K, and from the elements in their standard states. It includes zero-point motion and the heat that the compound and its elements take up from 0 K, which a calculated formation energy leaves out.", "The measured volume is a single paper's, mostly at room temperature, and other papers' can differ from it by 1 or 2%.", "The starting structure is a measured one from the Crystallography Open Database, with 14 atoms in the primitive cell.", "Each ground state has the lowest of a few collinear magnetic orders, which needn't be the real crystal's.", "A method without structure_from relaxed the crystal itself. Its time sums all of its runs on this crystal, with any search of magnetic orders. A method with structure_from starts from that ground state, whose runs its time leaves out, and so does one with relaxed_again_from, which then relaxes the crystal by its own method. Runs on elements and free atoms, which many crystals share, are mostly left out too. Machines differ, so like runs' times can differ severalfold. K-points are counted before symmetry."], "notes_on_several_methods": [{"methods": ["LDA", "BLYP", "PBE", "PBEsol", "revPBE", "RPBE", "BEEF-vdW", "optB88-vdW", "PBE+D3", "rev-vdW-DF2", "revPBE+D3", "rVV10", "vdW-DF-cx", "vdW-DF2", "vdW-DF3-opt2", "OFR2", "revTPSS", "r²SCAN", "r²SCAN+D3", "r²SCAN+D4", "r²SCAN+rVV10"], "note": "The ground state's runs didn't search the filling of the open d or f shell, so a state of lower energy, perhaps with a gap, may have been missed."}], "caution": "Some of these results are doubtful; see the notes after them.", "measured": [{"quantity": "enthalpy of formation", "value": -0.723, "conditions": "at 298 K, by galvanic cell measurements, taken here to be of the form with space group Fd-3m", "source": "Osadchii et al., Geophysical Research Abstracts, 2014"}, {"quantity": "cohesive energy", "value": 4.16, "conditions": "as an enthalpy, which we made from the first enthalpy of formation above and the elements' measured enthalpies of atomisation at 298 K", "source": "for the elements, McBride et al., NASA Glenn Coefficients for Calculating Thermodynamic Properties of Individual Species, 2002; Cox et al., CODATA Key Values for Thermodynamics, 1989", "remark": "Vibrations, and the free atoms' spin–orbit coupling, usually put such a value below the cohesive energy that is calculated without them, most of all with light or with heavy elements."}], "calculated": {"the local density approximation": [{"method": "LDA", "program": "our DFT code", "notes": ["Its PAW files were made for PBE, and in tests two programs' LDA formation energies typically differed by 0.01 eV per atom, and by 0.02 in oxides."], "values": {"formation energy": -0.577}, "minus_measured": {"formation energy": 0.146}, "volume_above_measured_percent": -14.0, "magnetic_order": "ferrimagnetic", "vCPU_hours": 1.1, "longest_run": "Our DFT code, LDA relaxation (14 atoms, 6×6×6 k-mesh, spin-polarised, 8 steps): 70 s on 16 vCPUs (AMD EPYC)"}], "GGAs": [{"method": "BLYP", "program": "our DFT code", "values": {"formation energy": -0.688}, "minus_measured": {"formation energy": 0.035}, "volume_above_measured_percent": 3.2, "magnetic_order": "ferrimagnetic", "vCPU_hours": 0.59, "longest_run": "Our DFT code, BLYP single point (14 atoms, 4×4×4 k-mesh, spin-polarised, light settings): 41 s on 4 vCPUs (AMD EPYC)"}, {"method": "PBE", "program": "our DFT code", "values": {"formation energy": -0.632}, "minus_measured": {"formation energy": 0.091}, "volume_above_measured_percent": -3.0, "magnetic_order": "ferrimagnetic", "vCPU_hours": 0.58, "longest_run": "Our DFT code, PBE single point (14 atoms, 4×4×4 k-mesh, spin-polarised, light settings): 36 s on 4 vCPUs (AMD EPYC)"}, {"method": "PBEsol", "program": "our DFT code", "values": {"formation energy": -0.621}, "minus_measured": {"formation energy": 0.102}, "volume_above_measured_percent": -8.8, "magnetic_order": "ferrimagnetic", "vCPU_hours": 0.74, "longest_run": "Our DFT code, PBEsol single point (14 atoms, 6×6×6 k-mesh, spin-polarised, light settings): 20 s on 4 vCPUs (AMD EPYC)", "notes_on_the_results": {"notes": ["Its formation energy is from hcp Fe (space group P6_3/mmc, antiferromagnetic in PBEsol, unlike the real metal; PBEsol puts this form 37 meV per atom lower than bcc Fe), bcc Cr (space group Im-3m) and orthorhombic S₈ (space group Fddd)."]}}, {"method": "revPBE", "program": "our DFT code", "values": {"formation energy": -0.595}, "minus_measured": {"formation energy": 0.128}, "volume_above_measured_percent": 0.0, "magnetic_order": "ferrimagnetic", "vCPU_hours": 0.69, "longest_run": "Our DFT code, revPBE single point with band energies (14 atoms, 7×7×7 k-mesh, bands at 45 k-points, spin-polarised): 39 s on 16 vCPUs (Intel Xeon)"}, {"method": "RPBE", "program": "our DFT code", "values": {"formation energy": -0.596}, "minus_measured": {"formation energy": 0.127}, "volume_above_measured_percent": 1.1, "magnetic_order": "ferrimagnetic", "vCPU_hours": 0.57, "longest_run": "Our DFT code, RPBE single point (14 atoms, 4×4×4 k-mesh, spin-polarised, light settings): 36 s on 4 vCPUs (AMD EPYC)"}], "GGAs with dispersion forces": [{"method": "BEEF-vdW", "program": "VASP 6.6.1", "values": {"formation energy": -0.681}, "minus_measured": {"formation energy": 0.042}, "volume_above_measured_percent": 0.1, "magnetic_order": "ferrimagnetic"}, {"method": "optB88-vdW", "program": "VASP 6.6.1", "values": {"formation energy": -0.727}, "minus_measured": {"formation energy": -0.004}, "volume_above_measured_percent": -3.0, "magnetic_order": "ferrimagnetic"}, {"method": "PBE+D3", "program": "our DFT code", "caution": "Some of these results are doubtful; see the notes after them.", "values": {"formation energy": -0.752}, "minus_measured": {"formation energy": -0.029}, "volume_above_measured_percent": -3.0, "magnetic_order": "ferrimagnetic", "vCPU_hours": 0.99, "longest_run": "Our DFT code, PBE+D3 relaxation (14 atoms, 196 k-points, spin-polarised, 8 steps): 88 s on 16 vCPUs (Intel Xeon)"}, {"method": "rev-vdW-DF2", "program": "VASP 6.6.1", "values": {"formation energy": -0.675}, "minus_measured": {"formation energy": 0.048}, "volume_above_measured_percent": -5.0, "magnetic_order": "ferrimagnetic"}, {"method": "revPBE+D3", "program": "our DFT code", "caution": "Some of these results are doubtful; see the notes after them.", "values": {"formation energy": -0.866}, "minus_measured": {"formation energy": -0.143}, "volume_above_measured_percent": -3.1, "magnetic_order": "ferrimagnetic", "vCPU_hours": 1.1, "longest_run": "Our DFT code, revPBE+D3 relaxation (14 atoms, 196 k-points, spin-polarised, 8 steps): 66 s on 16 vCPUs (AMD EPYC)"}, {"method": "rVV10", "program": "VASP 6.6.1", "values": {"formation energy": -0.665}, "minus_measured": {"formation energy": 0.058}, "volume_above_measured_percent": -1.5, "magnetic_order": "ferrimagnetic"}, {"method": "vdW-DF-cx", "program": "VASP 6.6.1", "values": {"formation energy": -0.657}, "minus_measured": {"formation energy": 0.066}, "volume_above_measured_percent": -6.7, "magnetic_order": "ferrimagnetic"}, {"method": "vdW-DF2", "program": "VASP 6.6.1", "values": {"formation energy": -0.778}, "minus_measured": {"formation energy": -0.055}, "volume_above_measured_percent": 5.7, "magnetic_order": "ferrimagnetic"}, {"method": "vdW-DF3-opt2", "program": "VASP 6.6.1", "values": {"formation energy": -0.676}, "minus_measured": {"formation energy": 0.047}, "volume_above_measured_percent": -5.8, "magnetic_order": "ferrimagnetic"}], "meta-GGAs": [{"method": "LAK", "program": "VASP 6.6.1", "values": {"formation energy": -0.977}, "minus_measured": {"formation energy": -0.254}, "volume_above_measured_percent": 4.4, "magnetic_order": "antiferromagnetic"}, {"method": "MS2", "program": "VASP 6.6.1", "values": {"formation energy": -0.849}, "minus_measured": {"formation energy": -0.126}, "volume_above_measured_percent": -0.5, "magnetic_order": "antiferromagnetic"}, {"method": "OFR2", "program": "VASP 6.6.1", "notes": ["In our tests this functional took one or more elements, which it isn't run on, to energies that seem too low by over 0.1 eV per atom. A compound could do the same."], "values": {"formation energy": -0.762}, "minus_measured": {"formation energy": -0.039}, "volume_above_measured_percent": -4.8, "magnetic_order": "ferrimagnetic"}, {"method": "revTPSS", "program": "VASP 6.6.1", "notes": ["In our tests this functional took one or more elements, which it isn't run on, to energies that seem too low by over 0.1 eV per atom. A compound could do the same."], "values": {"formation energy": -0.614}, "minus_measured": {"formation energy": 0.109}, "volume_above_measured_percent": -3.5, "magnetic_order": "ferrimagnetic"}], "hybrid functionals": [{"method": "B3LYP", "program": "our DFT code", "values": {"formation energy": -1.039}, "minus_measured": {"formation energy": -0.316}, "volume_above_measured_percent": 5.3, "magnetic_order": "ferrimagnetic", "vCPU_hours": 23, "longest_run": "Our DFT code, B3LYP relaxation (14 atoms, 4×4×4 k-mesh, spin-polarised, 5 steps): 15 min on 16 vCPUs (AMD EPYC)"}, {"method": "HSE06", "program": "our DFT code", "values": {"formation energy": -1.03}, "minus_measured": {"formation energy": -0.307}, "volume_above_measured_percent": 1.4, "magnetic_order": "ferrimagnetic", "vCPU_hours": 25, "longest_run": "Our DFT code, HSE06 relaxation (14 atoms, 4×4×4 k-mesh, spin-polarised, 5 steps): 18 min on 16 vCPUs (Intel Xeon)"}, {"method": "HSE06+D3", "program": "our DFT code", "caution": "Some of these results are doubtful; see the notes after them.", "values": {"formation energy": -1.17}, "minus_measured": {"formation energy": -0.447}, "volume_above_measured_percent": -1.0, "magnetic_order": "ferrimagnetic", "vCPU_hours": 25, "longest_run": "Our DFT code, HSE06+D3 relaxation (14 atoms, 4×4×4 k-mesh, spin-polarised, 11 steps): 24 min on 16 vCPUs (AMD EPYC)"}, {"method": "HSEsol", "program": "our DFT code", "values": {"formation energy": -1.034}, "minus_measured": {"formation energy": -0.311}, "volume_above_measured_percent": -2.0, "magnetic_order": "ferrimagnetic", "vCPU_hours": 23, "longest_run": "Our DFT code, HSEsol single point (14 atoms, 4×4×4 k-mesh, spin-polarised): 17 min on 16 vCPUs (AMD EPYC)"}, {"method": "PBE0", "program": "our DFT code", "values": {"formation energy": -1.036}, "minus_measured": {"formation energy": -0.313}, "volume_above_measured_percent": 1.3, "magnetic_order": "ferrimagnetic", "vCPU_hours": 19, "longest_run": "Our DFT code, PBE0 relaxation (14 atoms, 4×4×4 k-mesh, spin-polarised, 5 steps): 12 min on 16 vCPUs (AMD EPYC)"}, {"method": "r²SCAN0", "program": "our DFT code", "values": {"formation energy": -1.186}, "minus_measured": {"formation energy": -0.463}, "volume_above_measured_percent": 1.8, "magnetic_order": "ferrimagnetic", "vCPU_hours": 18, "longest_run": "Our DFT code, r²SCAN0 relaxation (14 atoms, 4×4×4 k-mesh, spin-polarised, 5 steps): 13 min on 16 vCPUs (AMD EPYC)"}, {"method": "r²SCANh", "program": "our DFT code", "values": {"formation energy": -1.044}, "minus_measured": {"formation energy": -0.321}, "volume_above_measured_percent": 0.5, "magnetic_order": "ferrimagnetic", "vCPU_hours": 19, "longest_run": "Our DFT code, r²SCANh relaxation (14 atoms, 4×4×4 k-mesh, spin-polarised, 4 steps): 18 min on 16 vCPUs (Intel Xeon)"}]}, "without_a_value": [{"methods": ["SCAN in VASP"], "why": "Our set-up doesn't run it."}, {"methods": ["AM05 in VASP"], "why": "It ran, and gave no value of this that we count. Its report says: Elemental S couldn't be calculated in AM05, so there is no formation energy."}, {"methods": ["optB86b-vdW in VASP"], "why": "It ran, and gave no value of this that we count. Its report says: Elemental Fe couldn't be calculated in optB86b-vdW, so there is no formation energy."}, {"methods": ["PBE+U in our DFT code"], "why": "It ran, and gave no value of this that we count."}], "notes_on_the_results": {"notes_on_several_methods": [{"methods": ["PBE+D3", "revPBE+D3", "r²SCAN+D3", "HSE06+D3"], "note": "D3's coefficients change steeply with this crystal's size, which may have given it a false cell, energy, modulus or magnetic order."}]}}